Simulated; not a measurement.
{"formula": "LiBO2", "space_group": "P2_1/c", "property": "formation and cohesive energy", "units": {"formation energy": "eV per atom", "cohesive energy": "eV per atom"}, "notes": ["A measured enthalpy of formation is usually for about 298 K, and from the elements in their standard states. It includes zero-point motion and the heat that the compound and its elements take up from 0 K, which a calculated formation energy leaves out.", "The measured volume is a single paper's, mostly at room temperature, and other papers' can differ from it by 1 or 2%.", "The starting structure is a measured one from the Crystallography Open Database, with 16 atoms in the primitive cell.", "A method without structure_from relaxed the crystal itself. Its time sums all of its runs on this crystal, with any search of magnetic orders. A method with structure_from starts from that ground state, whose runs its time leaves out, and so does one with relaxed_again_from, which then relaxes the crystal by its own method. Runs on elements and free atoms, which many crystals share, are mostly left out too. Machines differ, so like runs' times can differ severalfold. K-points are counted before symmetry."], "measured": [{"quantity": "enthalpy of formation", "value": -2.648, "conditions": "at 298 K, taken here to be of the form with space group P2_1/c", "source": "quoted by Wikipedia"}, {"quantity": "cohesive energy", "value": 5.82, "conditions": "as an enthalpy, which we made from the first enthalpy of formation above and the elements' measured enthalpies of atomisation at 298 K", "source": "for the elements, Cox et al., CODATA Key Values for Thermodynamics, 1989", "remark": "Vibrations, and the free atoms' spin–orbit coupling, usually put such a value below the cohesive energy that is calculated without them, most of all with light or with heavy elements."}], "calculated": {"learned potentials": [{"method": "MACE-MPA-0 (a learned potential that was trained on PBE), at its own relaxed structure and not DFT's", "program": "UPET 0.3.1; MACE 0.3.16; ASE 3.30", "values": {"formation energy": -2.352}, "minus_measured": {"formation energy": 0.296}, "vCPU_hours": 0.96, "longest_run": "The learned potentials MACE-MPA-0, PET-MAD, PET-OMat and PET-OMATPES, relaxation in each (76 atoms): 4.2 min on 4 vCPUs (AMD EPYC)", "time_is_shared_with": ["PET-MAD", "PET-OMATPES", "PET-OMat"]}, {"method": "PET-MAD (a learned potential that was trained on r²SCAN), at its own relaxed structure and not DFT's", "program": "UPET 0.3.1; MACE 0.3.16; ASE 3.30", "values": {"formation energy": -2.56}, "minus_measured": {"formation energy": 0.088}, "vCPU_hours": 0.96, "longest_run": "The learned potentials MACE-MPA-0, PET-MAD, PET-OMat and PET-OMATPES, relaxation in each (76 atoms): 4.2 min on 4 vCPUs (AMD EPYC)", "time_is_shared_with": ["PET-OMATPES", "PET-OMat", "MACE-MPA-0"]}, {"method": "PET-OMat (a learned potential that was trained on PBE), at its own relaxed structure and not DFT's", "program": "UPET 0.3.1; MACE 0.3.16; ASE 3.30", "values": {"formation energy": -2.395}, "minus_measured": {"formation energy": 0.253}, "vCPU_hours": 0.96, "longest_run": "The learned potentials MACE-MPA-0, PET-MAD, PET-OMat and PET-OMATPES, relaxation in each (76 atoms): 4.2 min on 4 vCPUs (AMD EPYC)", "time_is_shared_with": ["PET-MAD", "PET-OMATPES", "MACE-MPA-0"]}, {"method": "PET-OMATPES (a learned potential that was trained on r²SCAN), at its own relaxed structure and not DFT's", "program": "UPET 0.3.1; MACE 0.3.16; ASE 3.30", "values": {"formation energy": -2.554}, "minus_measured": {"formation energy": 0.094}, "vCPU_hours": 0.96, "longest_run": "The learned potentials MACE-MPA-0, PET-MAD, PET-OMat and PET-OMATPES, relaxation in each (76 atoms): 4.2 min on 4 vCPUs (AMD EPYC)", "time_is_shared_with": ["PET-MAD", "PET-OMat", "MACE-MPA-0"]}], "the local density approximation": [{"method": "LDA", "program": "our DFT code", "notes": ["Its PAW files were made for PBE, and in tests two programs' LDA formation energies typically differed by 0.01 eV per atom, and by 0.02 in oxides."], "values": {"formation energy": -2.647}, "minus_measured": {"formation energy": 0.001}, "volume_above_measured_percent": -7.5, "vCPU_hours": 0.041, "longest_run": "Our DFT code, LDA single point with band energies (16 atoms, 72 k-points, bands at 136 k-points): 9 s on 4 vCPUs (Intel Xeon)"}], "GGAs": [{"method": "BLYP", "program": "our DFT code", "values": {"formation energy": -2.547}, "minus_measured": {"formation energy": 0.101}, "volume_above_measured_percent": 8.8, "vCPU_hours": 0.061, "longest_run": "Our DFT code, BLYP single point with band energies (16 atoms, 60 k-points, bands at 135 k-points): 13 s on 4 vCPUs (Intel Xeon)"}, {"method": "PBE", "program": "VASP 6.6.1", "values": {"formation energy": -2.386}, "minus_measured": {"formation energy": 0.262}, "volume_above_measured_percent": 6.6}, {"method": "PBE", "program": "our DFT code", "values": {"formation energy": -2.386}, "minus_measured": {"formation energy": 0.262}, "volume_above_measured_percent": 6.7, "vCPU_hours": 0.054, "longest_run": "Our DFT code, PBE single point with band energies (16 atoms, 60 k-points, bands at 135 k-points): 12 s on 4 vCPUs (Intel Xeon)"}, {"method": "PBEsol", "program": "our DFT code", "values": {"formation energy": -2.419}, "minus_measured": {"formation energy": 0.229}, "volume_above_measured_percent": 0.6, "vCPU_hours": 0.042, "longest_run": "Our DFT code, PBEsol single point (16 atoms, 72 k-points, spin-polarised): 8 s on 4 vCPUs (Intel Xeon)"}, {"method": "PBEsol", "program": "VASP 6.6.1", "values": {"formation energy": -2.421}, "minus_measured": {"formation energy": 0.227}, "volume_above_measured_percent": 1.1}, {"method": "revPBE", "program": "our DFT code", "values": {"formation energy": -2.277}, "minus_measured": {"formation energy": 0.371}, "volume_above_measured_percent": 11.9, "vCPU_hours": 0.059, "longest_run": "Our DFT code, revPBE relaxation (16 atoms, 72 k-points, 10 steps): 13 s on 4 vCPUs (Intel Xeon)"}, {"method": "RPBE", "program": "our DFT code", "values": {"formation energy": -2.275}, "minus_measured": {"formation energy": 0.373}, "volume_above_measured_percent": 12.8, "vCPU_hours": 0.06, "longest_run": "Our DFT code, RPBE relaxation (16 atoms, 72 k-points, 10 steps): 14 s on 4 vCPUs (Intel Xeon)"}], "GGAs with dispersion forces": [{"method": "BEEF-vdW", "program": "VASP 6.6.1", "values": {"formation energy": -2.415}, "minus_measured": {"formation energy": 0.233}, "volume_above_measured_percent": 6.8}, {"method": "optB86b-vdW", "program": "VASP 6.6.1", "values": {"formation energy": -2.499}, "minus_measured": {"formation energy": 0.149}, "volume_above_measured_percent": -0.4}, {"method": "optB88-vdW", "program": "VASP 6.6.1", "values": {"formation energy": -2.589}, "minus_measured": {"formation energy": 0.059}, "volume_above_measured_percent": 0.0}, {"method": "PBE+D3", "program": "our DFT code", "values": {"formation energy": -2.42}, "minus_measured": {"formation energy": 0.228}, "volume_above_measured_percent": -0.8, "vCPU_hours": 0.039, "longest_run": "Our DFT code, PBE+D3 relaxation (16 atoms, 72 k-points, 8 steps): 10 s on 4 vCPUs (Intel Xeon)"}, {"method": "rev-vdW-DF2", "program": "VASP 6.6.1", "values": {"formation energy": -2.5}, "minus_measured": {"formation energy": 0.148}, "volume_above_measured_percent": 0.3}, {"method": "revPBE+D3", "program": "our DFT code", "values": {"formation energy": -2.339}, "minus_measured": {"formation energy": 0.309}, "volume_above_measured_percent": -2.9, "vCPU_hours": 0.056, "longest_run": "Our DFT code, revPBE+D3 single point with band energies (16 atoms, 72 k-points, bands at 136 k-points): 12 s on 4 vCPUs (Intel Xeon)"}, {"method": "rVV10", "program": "VASP 6.6.1", "values": {"formation energy": -2.524}, "minus_measured": {"formation energy": 0.124}, "volume_above_measured_percent": 0.6}, {"method": "vdW-DF-cx", "program": "VASP 6.6.1", "values": {"formation energy": -2.434}, "minus_measured": {"formation energy": 0.214}, "volume_above_measured_percent": 0.4}, {"method": "vdW-DF2", "program": "VASP 6.6.1", "values": {"formation energy": -2.667}, "minus_measured": {"formation energy": -0.019}, "volume_above_measured_percent": 5.2}, {"method": "vdW-DF3-opt2", "program": "VASP 6.6.1", "values": {"formation energy": -2.525}, "minus_measured": {"formation energy": 0.123}, "volume_above_measured_percent": -1.2}, {"method": "BEEF-vdW, with its ensemble's spread", "program": "VASP 6.6.1", "relaxed_again_from": "r²SCAN", "uncertainty_of_the_calculation": {"formation energy": 0.24}, "values": {"formation energy": -2.415}, "minus_measured": {"formation energy": 0.233}}], "meta-GGAs": [{"method": "LAK", "program": "VASP 6.6.1", "values": {"formation energy": -2.544}, "minus_measured": {"formation energy": 0.104}, "volume_above_measured_percent": 0.1}, {"method": "MS2", "program": "VASP 6.6.1", "values": {"formation energy": -2.423}, "minus_measured": {"formation energy": 0.225}, "volume_above_measured_percent": -0.3}, {"method": "r²SCAN", "program": "our DFT code", "values": {"formation energy": -2.547, "cohesive energy": 5.91}, "minus_measured": {"formation energy": 0.101, "cohesive energy": 0.09}, "volume_above_measured_percent": -0.6, "vCPU_hours": 0.044, "longest_run": "Our DFT code, r²SCAN single point with band energies (16 atoms, 72 k-points, bands at 128 k-points): 11 s on 4 vCPUs (Intel Xeon 6975P-C)"}, {"method": "r²SCAN", "program": "VASP 6.6.1", "values": {"formation energy": -2.546, "cohesive energy": 5.88}, "minus_measured": {"formation energy": 0.102, "cohesive energy": 0.06}, "volume_above_measured_percent": 0.0}, {"method": "r²SCAN", "program": "ABINIT 10.8.3", "notes": ["With this program's PAW files, the formation energies of some oxides, nitrides and fluorides lay 0.04 to 0.07 eV per atom from another program's in tests."], "values": {"formation energy": -2.538}, "minus_measured": {"formation energy": 0.11}, "volume_above_measured_percent": -0.4}, {"method": "r²SCAN+D3", "program": "our DFT code", "values": {"formation energy": -2.569}, "minus_measured": {"formation energy": 0.079}, "volume_above_measured_percent": -3.7, "vCPU_hours": 0.091, "longest_run": "Our DFT code, r²SCAN+D3 single point (16 atoms, 72 k-points, spin-polarised): 11 s on 4 vCPUs (Intel Xeon)"}, {"method": "r²SCAN+D4", "program": "our DFT code", "values": {"formation energy": -2.567}, "minus_measured": {"formation energy": 0.081}, "volume_above_measured_percent": -2.5, "vCPU_hours": 0.088, "longest_run": "Our DFT code, r²SCAN+D4 single point (16 atoms, 72 k-points, spin-polarised): 10 s on 4 vCPUs (Intel Xeon)"}, {"method": "r²SCAN+rVV10", "program": "our DFT code", "values": {"formation energy": -2.572, "cohesive energy": 5.98}, "minus_measured": {"formation energy": 0.076, "cohesive energy": 0.16}, "volume_above_measured_percent": -3.5, "vCPU_hours": 0.089, "longest_run": "Our DFT code, r²SCAN+rVV10 single point (16 atoms, 72 k-points, spin-polarised): 10 s on 4 vCPUs (Intel Xeon)"}, {"method": "SCAN", "program": "VASP 6.6.1", "values": {"formation energy": -2.578}, "minus_measured": {"formation energy": 0.07}, "volume_above_measured_percent": -1.7}], "hybrid functionals": [{"method": "B3LYP", "program": "our DFT code", "values": {"formation energy": -2.645}, "minus_measured": {"formation energy": 0.003}, "volume_above_measured_percent": 4.9, "vCPU_hours": 0.35, "longest_run": "Our DFT code, B3LYP relaxation (16 atoms, 24 k-points, 9 steps): 25 s on 16 vCPUs (Intel Xeon)"}, {"method": "HSE06", "program": "our DFT code", "values": {"formation energy": -2.473}, "minus_measured": {"formation energy": 0.175}, "volume_above_measured_percent": 3.1, "vCPU_hours": 0.23, "longest_run": "Our DFT code, HSE06 relaxation (16 atoms, 24 k-points, 9 steps): 17 s on 16 vCPUs (AMD EPYC)"}, {"method": "HSE06", "program": "VASP 6.6.1", "values": {"formation energy": -2.476}, "minus_measured": {"formation energy": 0.172}, "volume_above_measured_percent": 3.1}, {"method": "HSE06+D3", "program": "our DFT code", "values": {"formation energy": -2.508}, "minus_measured": {"formation energy": 0.14}, "volume_above_measured_percent": -4.2, "vCPU_hours": 0.21, "longest_run": "Our DFT code, r²SCAN+rVV10 single point with band energies (16 atoms, 72 k-points, bands at 39 k-points): 14 s on 4 vCPUs (Intel Xeon)"}, {"method": "HSEsol", "program": "our DFT code", "values": {"formation energy": -2.516}, "minus_measured": {"formation energy": 0.132}, "volume_above_measured_percent": -2.0, "vCPU_hours": 0.38, "longest_run": "Our DFT code, HSEsol relaxation (16 atoms, 24 k-points, 5 steps): 51 s on 16 vCPUs (Intel Xeon)"}, {"method": "PBE0", "program": "our DFT code", "values": {"formation energy": -2.477}, "minus_measured": {"formation energy": 0.171}, "volume_above_measured_percent": 2.9, "vCPU_hours": 0.27, "longest_run": "Our DFT code, PBE0 relaxation (16 atoms, 24 k-points, 9 steps): 18 s on 16 vCPUs (AMD EPYC)"}, {"method": "r²SCAN0", "program": "our DFT code", "values": {"formation energy": -2.592}, "minus_measured": {"formation energy": 0.056}, "volume_above_measured_percent": -2.3, "vCPU_hours": 0.28, "longest_run": "Our DFT code, r²SCAN0 relaxation (16 atoms, 24 k-points, 9 steps): 39 s on 16 vCPUs (Intel Xeon)"}, {"method": "r²SCANh", "program": "our DFT code", "values": {"formation energy": -2.566}, "minus_measured": {"formation energy": 0.082}, "volume_above_measured_percent": -1.1, "vCPU_hours": 0.2, "longest_run": "Our DFT code, r²SCANh relaxation (16 atoms, 24 k-points, 6 steps): 14 s on 16 vCPUs (Intel Xeon)"}], "the RPA": [{"method": "RPA", "program": "VASP 6.6.1", "structure_from": "r²SCAN", "uncertainty_of_the_calculation": {"formation energy": 0.03, "cohesive energy": 0.05}, "notes": ["The RPA's orbitals, r²SCAN's and not PBEsol's, were chosen here partly because they matched measured energies and volumes slightly better, in tests that may have included this crystal."], "values": {"formation energy": -2.59, "cohesive energy": 5.57}, "minus_measured": {"formation energy": 0.06, "cohesive energy": -0.25}}], "quantum Monte Carlo and coupled clusters": [{"method": "AFQMC", "program": "Our DFT code; VASP 6.6.1", "structure_from": "r²SCAN", "uncertainty_of_the_calculation": {"cohesive energy": 0.07}, "notes": ["Our DFT code calculated the energy by auxiliary-field quantum Monte Carlo (AFQMC) for the structure that r²SCAN relaxed, in a supercell of 16 atoms at one k-point, with a basis made from PBEsol's orbitals. VASP carried it to the infinite crystal by the random-phase approximation (RPA) on Hartree–Fock orbitals."], "values": {"cohesive energy": 5.88}, "minus_measured": {"cohesive energy": 0.06}}, {"method": "diffusion Monte Carlo", "program": "QMCPACK 4.4.0; Quantum ESPRESSO 7.5", "structure_from": "r²SCAN", "uncertainty_of_the_calculation": {"cohesive energy": 0.07}, "values": {"cohesive energy": 5.91}, "minus_measured": {"cohesive energy": 0.09}}]}, "without_a_value": [{"methods": ["AM05 in VASP"], "why": "It ran, and gave no value of this that we count. Its report says: Elemental O couldn't be calculated in AM05, so there is no formation energy."}, {"methods": ["revTPSS in VASP"], "why": "Our set-up doesn't run it."}, {"methods": ["r²SCAN-L in VASP"], "why": "Our set-up doesn't run it."}, {"methods": ["OFR2 in VASP"], "why": "Our set-up doesn't run it."}]}